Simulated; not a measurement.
{"formula": "V3Ge", "space_group": "Pm-3n", "property": "stiffness", "units": {"bulk modulus": "GPa", "elastic constant C₁₁": "GPa", "elastic constant C₁₂": "GPa", "elastic constant C₄₄": "GPa"}, "notes": ["Crystals usually soften as they warm, so a modulus that is measured at room temperature tends to lie below the true one at 0 K.", "The starting structure is a measured one from the Crystallography Open Database, with 8 atoms in the primitive cell.", "Each ground state has the lowest of a few collinear magnetic orders, which needn't be the real crystal's.", "A method without structure_from relaxed the crystal itself. Its time sums all of its runs on this crystal, with any search of magnetic orders. A method with structure_from starts from that ground state, whose runs its time leaves out, and so does one with relaxed_again_from, which then relaxes the crystal by its own method. Runs on elements and free atoms, which many crystals share, are mostly left out too. Machines differ, so like runs' times can differ severalfold. K-points are counted before symmetry."], "measured": [{"quantity": "bulk modulus", "value": 170, "conditions": "at 300 K", "source": "quoted by Lu and Klein, arXiv:cond-mat/9704251, 1997"}, {"quantity": "elastic constant C₁₁", "value": 296.6, "conditions": "at room temperature, by ultrasonic pulses, on a single crystal", "source": "Rosen et al., Physical Review, 1969"}, {"quantity": "elastic constant C₁₂", "value": 104.2, "conditions": "at room temperature, by ultrasonic pulses, on a single crystal", "source": "Rosen et al., Physical Review, 1969"}, {"quantity": "elastic constant C₄₄", "value": 69.8, "conditions": "at room temperature, by ultrasonic pulses, on a single crystal", "source": "Rosen et al., Physical Review, 1969"}], "calculated": {"learned potentials": [{"method": "PET-OMat, Reuss's bound at 300 K, on a structure that the potential relaxed and DFT didn't", "program": "the learned potential PET-OMat", "relaxed_again_from": "r²SCAN", "calculation": "quasi-harmonic phonons in a learned potential", "values": {"bulk modulus": 157}, "details": {"bulk modulus": "and 163.1 at 0 K without vibrations"}, "minus_measured": {"bulk modulus": -13}, "vCPU_hours": 0.069, "longest_run": "The learned potential PET-OMat, relaxation, and quasi-harmonic phonons in supercells (8-atom unit cell): 53 s on 4 vCPUs (AMD EPYC)"}], "the local density approximation": [{"method": "LDA", "program": "our DFT code", "structure_from": "LDA", "calculation": "small strains", "values": {"bulk modulus": 216, "elastic constant C₁₁": 242, "elastic constant C₁₂": 202, "elastic constant C₄₄": 60.7}, "minus_measured": {"bulk modulus": 46, "elastic constant C₁₁": -55, "elastic constant C₁₂": 98, "elastic constant C₄₄": -9.1}, "vCPU_hours": 0.57, "longest_run": "Our DFT code, LDA relaxation in a fixed cell for the elastic constants (8 atoms, 15×15×15 k-mesh, 8 steps): 84 s on 16 vCPUs (AMD EPYC)"}], "GGAs": [{"method": "AM05", "program": "VASP 6.6.1", "structure_from": "AM05", "calculation": "small strains", "values": {"bulk modulus": 203, "elastic constant C₁₁": 254, "elastic constant C₁₂": 177, "elastic constant C₄₄": 60.4}, "minus_measured": {"bulk modulus": 33, "elastic constant C₁₁": -43, "elastic constant C₁₂": 73, "elastic constant C₄₄": -9.4}}, {"method": "BLYP", "program": "our DFT code", "structure_from": "BLYP", "calculation": "small strains", "values": {"bulk modulus": 166, "elastic constant C₁₁": 206, "elastic constant C₁₂": 145, "elastic constant C₄₄": 31.9}, "minus_measured": {"bulk modulus": -4, "elastic constant C₁₁": -91, "elastic constant C₁₂": 41, "elastic constant C₄₄": -37.9}, "vCPU_hours": 0.65, "longest_run": "Our DFT code, BLYP relaxation in a fixed cell for the elastic constants (8 atoms, 14×14×14 k-mesh, 7 steps): 97 s on 16 vCPUs (Intel Xeon)"}, {"method": "PBE", "program": "our DFT code", "structure_from": "PBE", "calculation": "small strains", "values": {"bulk modulus": 185, "elastic constant C₁₁": 246, "elastic constant C₁₂": 154, "elastic constant C₄₄": 49.9}, "minus_measured": {"bulk modulus": 15, "elastic constant C₁₁": -51, "elastic constant C₁₂": 50, "elastic constant C₄₄": -19.9}, "vCPU_hours": 0.42, "longest_run": "Our DFT code, PBE relaxation in a fixed cell for the elastic constants (8 atoms, 14×14×14 k-mesh, 5 steps): 58 s on 16 vCPUs (Intel Xeon)"}, {"method": "PBEsol", "program": "our DFT code", "structure_from": "PBEsol", "calculation": "small strains", "values": {"bulk modulus": 202, "elastic constant C₁₁": 252, "elastic constant C₁₂": 176, "elastic constant C₄₄": 56.6}, "minus_measured": {"bulk modulus": 32, "elastic constant C₁₁": -45, "elastic constant C₁₂": 72, "elastic constant C₄₄": -13.2}, "vCPU_hours": 0.41, "longest_run": "Our DFT code, PBEsol relaxation in a fixed cell for the elastic constants (8 atoms, 15×15×15 k-mesh, 7 steps): 62 s on 16 vCPUs (AMD EPYC)"}, {"method": "PBEsol, Reuss's bound at 300 K, on the crystal relaxed again in that", "program": "Our DFT code; the learned potential PET-OMAD; the learned potential PET-MAD; the learned potential PET-OMat", "relaxed_again_from": "r²SCAN", "calculation": "quasi-harmonic phonons", "notes": ["Learned potentials only chose its wavevectors and screened its stability."], "values": {"bulk modulus": 195}, "details": {"bulk modulus": "and 200.6 at 0 K without vibrations"}, "minus_measured": {"bulk modulus": 25}, "vCPU_hours": 0.91, "longest_run": "Our DFT code, PBEsol single point (16 atoms, 128 k-points): 55 s on 4 vCPUs (Intel Xeon)"}, {"method": "revPBE", "program": "our DFT code", "structure_from": "revPBE", "calculation": "small strains", "values": {"bulk modulus": 177, "elastic constant C₁₁": 242, "elastic constant C₁₂": 144, "elastic constant C₄₄": 48.5}, "minus_measured": {"bulk modulus": 7, "elastic constant C₁₁": -55, "elastic constant C₁₂": 40, "elastic constant C₄₄": -21.3}, "vCPU_hours": 0.4, "longest_run": "Our DFT code, revPBE relaxation in a fixed cell for the elastic constants (8 atoms, 14×14×14 k-mesh, 6 steps): 52 s on 16 vCPUs (Intel Xeon)"}, {"method": "RPBE", "program": "our DFT code", "structure_from": "RPBE", "calculation": "small strains", "values": {"bulk modulus": 174, "elastic constant C₁₁": 240, "elastic constant C₁₂": 141, "elastic constant C₄₄": 48.0}, "minus_measured": {"bulk modulus": 4, "elastic constant C₁₁": -57, "elastic constant C₁₂": 37, "elastic constant C₄₄": -21.8}, "vCPU_hours": 0.39, "longest_run": "Our DFT code, RPBE relaxation in a fixed cell for the elastic constants (8 atoms, 14×14×14 k-mesh, 5 steps): 53 s on 16 vCPUs (AMD EPYC)"}], "GGAs with dispersion forces": [{"method": "BEEF-vdW", "program": "VASP 6.6.1", "structure_from": "BEEF-vdW", "calculation": "small strains", "values": {"bulk modulus": 184, "elastic constant C₁₁": 254, "elastic constant C₁₂": 150, "elastic constant C₄₄": 49.3}, "minus_measured": {"bulk modulus": 14, "elastic constant C₁₁": -43, "elastic constant C₁₂": 46, "elastic constant C₄₄": -20.5}}, {"method": "optB86b-vdW", "program": "VASP 6.6.1", "structure_from": "optB86b-vdW", "calculation": "small strains", "values": {"bulk modulus": 194, "elastic constant C₁₁": 250, "elastic constant C₁₂": 166, "elastic constant C₄₄": 49.4}, "minus_measured": {"bulk modulus": 24, "elastic constant C₁₁": -47, "elastic constant C₁₂": 62, "elastic constant C₄₄": -20.4}}, {"method": "optB88-vdW", "program": "VASP 6.6.1", "structure_from": "optB88-vdW", "calculation": "small strains", "values": {"bulk modulus": 186, "elastic constant C₁₁": 236, "elastic constant C₁₂": 162, "elastic constant C₄₄": 42.1}, "minus_measured": {"bulk modulus": 16, "elastic constant C₁₁": -61, "elastic constant C₁₂": 58, "elastic constant C₄₄": -27.7}}, {"method": "PBE+D3", "program": "our DFT code", "structure_from": "PBE+D3", "calculation": "small strains", "values": {"bulk modulus": 202, "elastic constant C₁₁": 266, "elastic constant C₁₂": 170, "elastic constant C₄₄": 58.0}, "minus_measured": {"bulk modulus": 32, "elastic constant C₁₁": -31, "elastic constant C₁₂": 66, "elastic constant C₄₄": -11.8}, "vCPU_hours": 0.38, "longest_run": "Our DFT code, PBE+D3 relaxation in a fixed cell for the elastic constants (8 atoms, 15×15×15 k-mesh, 6 steps): 47 s on 16 vCPUs (AMD EPYC)"}, {"method": "rev-vdW-DF2", "program": "VASP 6.6.1", "structure_from": "rev-vdW-DF2", "calculation": "small strains", "values": {"bulk modulus": 192, "elastic constant C₁₁": 246, "elastic constant C₁₂": 165, "elastic constant C₄₄": 48.4}, "minus_measured": {"bulk modulus": 22, "elastic constant C₁₁": -51, "elastic constant C₁₂": 61, "elastic constant C₄₄": -21.4}}, {"method": "revPBE+D3", "program": "our DFT code", "structure_from": "revPBE+D3", "calculation": "small strains", "values": {"bulk modulus": 210, "elastic constant C₁₁": 282, "elastic constant C₁₂": 175, "elastic constant C₄₄": 63.3}, "minus_measured": {"bulk modulus": 40, "elastic constant C₁₁": -15, "elastic constant C₁₂": 71, "elastic constant C₄₄": -6.5}, "vCPU_hours": 0.41, "longest_run": "Our DFT code, revPBE+D3 relaxation in a fixed cell for the elastic constants (8 atoms, 15×15×15 k-mesh, 5 steps): 53 s on 16 vCPUs (AMD EPYC)"}, {"method": "rVV10", "program": "VASP 6.6.1", "structure_from": "rVV10", "calculation": "small strains", "values": {"bulk modulus": 184, "elastic constant C₁₁": 258, "elastic constant C₁₂": 147, "elastic constant C₄₄": 48.5}, "minus_measured": {"bulk modulus": 14, "elastic constant C₁₁": -39, "elastic constant C₁₂": 43, "elastic constant C₄₄": -21.3}}, {"method": "vdW-DF-cx", "program": "VASP 6.6.1", "structure_from": "vdW-DF-cx", "calculation": "small strains", "values": {"bulk modulus": 200, "elastic constant C₁₁": 253, "elastic constant C₁₂": 173, "elastic constant C₄₄": 53.5}, "minus_measured": {"bulk modulus": 30, "elastic constant C₁₁": -44, "elastic constant C₁₂": 69, "elastic constant C₄₄": -16.3}}, {"method": "vdW-DF2", "program": "VASP 6.6.1", "structure_from": "vdW-DF2", "calculation": "small strains", "values": {"bulk modulus": 160, "elastic constant C₁₁": 218, "elastic constant C₁₂": 131, "elastic constant C₄₄": 32.6}, "minus_measured": {"bulk modulus": -10, "elastic constant C₁₁": -79, "elastic constant C₁₂": 27, "elastic constant C₄₄": -37.2}}, {"method": "vdW-DF3-opt2", "program": "VASP 6.6.1", "structure_from": "vdW-DF3-opt2", "calculation": "small strains", "values": {"bulk modulus": 194, "elastic constant C₁₁": 247, "elastic constant C₁₂": 168, "elastic constant C₄₄": 49.1}, "minus_measured": {"bulk modulus": 24, "elastic constant C₁₁": -50, "elastic constant C₁₂": 64, "elastic constant C₄₄": -20.7}}], "meta-GGAs": [{"method": "MS2", "program": "VASP 6.6.1", "structure_from": "MS2", "calculation": "small strains", "magnetic_order_of_its_ground_state": "ferromagnetic, undecided", "notes": ["In our tests on magnetic metals, MS2's runs in VASP on one structure settled in states up to 0.17 eV per atom apart."], "values": {"bulk modulus": 198, "elastic constant C₁₁": 327, "elastic constant C₁₂": 133, "elastic constant C₄₄": 53.5}, "minus_measured": {"bulk modulus": 28, "elastic constant C₁₁": 30, "elastic constant C₁₂": 29, "elastic constant C₄₄": -16.3}}, {"method": "revTPSS", "program": "VASP 6.6.1", "structure_from": "revTPSS", "calculation": "small strains", "values": {"bulk modulus": 203, "elastic constant C₁₁": 281, "elastic constant C₁₂": 164, "elastic constant C₄₄": 57.5}, "minus_measured": {"bulk modulus": 33, "elastic constant C₁₁": -16, "elastic constant C₁₂": 60, "elastic constant C₄₄": -12.3}}, {"method": "r²SCAN", "program": "our DFT code", "structure_from": "r²SCAN", "calculation": "small strains", "magnetic_order_of_its_ground_state": "ferromagnetic, undecided", "values": {"bulk modulus": 197, "elastic constant C₁₁": 294, "elastic constant C₁₂": 149, "elastic constant C₄₄": 61.2}, "minus_measured": {"bulk modulus": 27, "elastic constant C₁₁": -3, "elastic constant C₁₂": 45, "elastic constant C₄₄": -8.6}, "vCPU_hours": 3.0, "longest_run": "Our DFT code, r²SCAN relaxation in a fixed cell for the elastic constants (8 atoms, 14×14×14 k-mesh, spin-polarised, 5 steps): 6.2 min on 16 vCPUs (AMD EPYC)"}, {"method": "r²SCAN+D3", "program": "our DFT code", "structure_from": "r²SCAN+D3", "calculation": "small strains", "magnetic_order_of_its_ground_state": "ferromagnetic, undecided", "values": {"bulk modulus": 204, "elastic constant C₁₁": 318, "elastic constant C₁₂": 146, "elastic constant C₄₄": 63.1}, "minus_measured": {"bulk modulus": 34, "elastic constant C₁₁": 21, "elastic constant C₁₂": 42, "elastic constant C₄₄": -6.7}, "vCPU_hours": 3.4, "longest_run": "Our DFT code, r²SCAN+D3 relaxation in a fixed cell for the elastic constants (8 atoms, 15×15×15 k-mesh, spin-polarised, 5 steps): 9.1 min on 16 vCPUs (Intel Xeon)"}, {"method": "r²SCAN+D4", "program": "our DFT code", "structure_from": "r²SCAN+D4", "calculation": "small strains", "magnetic_order_of_its_ground_state": "ferromagnetic, undecided", "values": {"bulk modulus": 200, "elastic constant C₁₁": 299, "elastic constant C₁₂": 151, "elastic constant C₄₄": 62.7}, "minus_measured": {"bulk modulus": 30, "elastic constant C₁₁": 2, "elastic constant C₁₂": 47, "elastic constant C₄₄": -7.1}, "vCPU_hours": 3.8, "longest_run": "Our DFT code, r²SCAN+D4 relaxation in a fixed cell for the elastic constants (8 atoms, 14×14×14 k-mesh, spin-polarised, 5 steps): 8.0 min on 16 vCPUs (AMD EPYC)"}, {"method": "r²SCAN+rVV10", "program": "our DFT code", "structure_from": "r²SCAN+rVV10", "calculation": "small strains", "magnetic_order_of_its_ground_state": "ferromagnetic, undecided", "values": {"bulk modulus": 201, "elastic constant C₁₁": 302, "elastic constant C₁₂": 151, "elastic constant C₄₄": 63.1}, "minus_measured": {"bulk modulus": 31, "elastic constant C₁₁": 5, "elastic constant C₁₂": 47, "elastic constant C₄₄": -6.7}, "vCPU_hours": 2.9, "longest_run": "Our DFT code, r²SCAN+rVV10 relaxation in a fixed cell for the elastic constants (8 atoms, 14×14×14 k-mesh, spin-polarised, 5 steps): 6.8 min on 16 vCPUs (Intel Xeon)"}, {"method": "SCAN", "program": "VASP 6.6.1", "structure_from": "SCAN", "calculation": "small strains", "magnetic_order_of_its_ground_state": "ferromagnetic, undecided", "values": {"bulk modulus": 200, "elastic constant C₁₁": 309, "elastic constant C₁₂": 145, "elastic constant C₄₄": 57.1}, "minus_measured": {"bulk modulus": 30, "elastic constant C₁₁": 12, "elastic constant C₁₂": 41, "elastic constant C₄₄": -12.7}}], "the RPA": [{"method": "RPA", "program": "VASP 6.6.1; our DFT code", "structure_from": "r²SCAN", "calculation": "the RPA on the bulk modulus", "magnetic_order_of_its_ground_state": "ferromagnetic, undecided", "uncertainty_of_the_calculation": {"bulk modulus": 12}, "values": {"bulk modulus": 181}, "minus_measured": {"bulk modulus": 11}}]}, "without_a_value": [{"methods": ["AFQMC on the volume, on r²SCAN in our DFT code"], "why": "Our set-up doesn't run it: As it's set up here, AFQMC walks closed shells at one k-point, so it takes only an insulator without moments, and this crystal isn't one."}, {"methods": ["small strains, on LAK in VASP", "small strains, on OFR2 in VASP"], "why": "It ran, and gave no value of this that we count. Its report says: Stiffness: no result. A strained cell's calculation didn't finish."}, {"methods": ["small strains, on r²SCAN in VASP"], "why": "It ran, and gave no value of this that we count. Its report says: Stiffness: no reliable result. A strained cell lies 0.6 meV per atom lower than it would if its stress were linear in the strain, so the stresses give no reliable elastic constants. That can happen where a strain lets an open shell's orbitals or spins settle into another state, or where the crystal is near an instability."}, {"methods": ["small strains, on PBE+U in our DFT code"], "why": "Our set-up doesn't run it: It has no ground state to start from. PBE+U's Hubbard U and elements' energies were fitted to oxides, and don't hold in an alloy."}, {"methods": ["small strains in HSE06, on HSE06 in our DFT code"], "why": "It ran, and gave no value of this that we count. Its report says: There are no elastic constants in HSE06. It has moments and next to no gap there, and r²SCAN doesn't end in one state on the two k-meshes, so it can't correct for the coarse one."}, {"methods": ["small strains in HSE06, on HSE06+D3 in our DFT code"], "why": "It ran, and gave no value of this that we count. Its report says: There are no reliable elastic constants in HSE06+D3. A strained cell lies 1.6 meV per atom higher than it would if its stress were linear in the strain, so the stresses give no reliable elastic constants. That can happen where a strain lets an open shell's orbitals or spins settle into another state, or where the crystal is near an instability."}, {"methods": ["quasi-harmonic phonons (functional: r2SCAN), on r²SCAN in our DFT code"], "why": "It ran, and gave no value of this that we count."}, {"methods": ["quasi-harmonic phonons in a learned potential (potential: PET-MAD), on r²SCAN in our DFT code"], "why": "Our set-up doesn't run it: PET-MAD learned from calculations without spin."}, {"methods": ["quasi-harmonic phonons in a learned potential (potential: PET-OMAD), on r²SCAN in our DFT code"], "why": "Our set-up doesn't run it: PET-OMAD learned from calculations without spin."}, {"methods": ["small strains in a hybrid, on HSEsol in our DFT code"], "why": "It ran, and gave no value of this that we count. Its report says: There are no reliable elastic constants in HSEsol. A strained cell lies 1.8 meV per atom higher than it would if its stress were linear in the strain, so the stresses give no reliable elastic constants. That can happen where a strain lets an open shell's orbitals or spins settle into another state, or where the crystal is near an instability."}, {"methods": ["small strains in a hybrid, on PBE0 in our DFT code"], "why": "It ran, and gave no value of this that we count. Its report says: There are no elastic constants in PBE0. It has moments and next to no gap there, and r²SCAN doesn't end in one state on the two k-meshes, so it can't correct for the coarse one."}, {"methods": ["small strains in a hybrid, on B3LYP in our DFT code"], "why": "It gave no result. The electrons did not reach self-consistency."}, {"methods": ["small strains in a hybrid, on r²SCANh in our DFT code"], "why": "It ran, and gave no value of this that we count. Its report says: There are no elastic constants in r²SCANh. It has moments and next to no gap there, and r²SCAN doesn't end in one state on the two k-meshes, so it can't correct for the coarse one."}, {"methods": ["small strains in a hybrid, on r²SCAN0 in our DFT code"], "why": "Our set-up doesn't run it: It has no ground state to start from. The electrons did not reach self-consistency."}]}